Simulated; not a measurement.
{"formula": "CuZn", "space_group": "Pm-3m", "property": "sound and Debye temperature", "units": {"Debye temperature": "K"}, "notes": ["The starting structure is a measured one from the Crystallography Open Database, with 2 atoms in the primitive cell.", "A method without structure_from relaxed the crystal itself. Its time sums all of its runs on this crystal, with any search of magnetic orders. A method with structure_from starts from that ground state, whose runs its time leaves out, and so does one with relaxed_again_from, which then relaxes the crystal by its own method. Runs on elements and free atoms, which many crystals share, are mostly left out too. Machines differ, so like runs' times can differ severalfold. K-points are counted before symmetry."], "measured": [{"quantity": "Debye temperature", "value": 291, "conditions": "from heat capacity below 4.2 K", "source": "Veal and Rayne, Physical Review, 1962"}], "calculated": {"the local density approximation": [{"method": "LDA, from the elastic constants", "program": "our DFT code", "structure_from": "LDA", "calculation": "Christoffel's equation for sound", "values": {"Debye temperature": 265}, "minus_measured": {"Debye temperature": -26}, "vCPU_hours": 0.067, "longest_run": "Our DFT code, LDA relaxation in a fixed cell for the elastic constants (2 atoms, 28×28×28 k-mesh, 1 step): 11 s on 16 vCPUs (Intel Xeon)"}], "GGAs": [{"method": "AM05, from the elastic constants", "program": "VASP 6.6.1", "structure_from": "AM05", "calculation": "Christoffel's equation for sound", "values": {"Debye temperature": 271}, "minus_measured": {"Debye temperature": -20}}, {"method": "BLYP, from the elastic constants", "program": "our DFT code", "structure_from": "BLYP", "calculation": "Christoffel's equation for sound", "values": {"Debye temperature": 176}, "minus_measured": {"Debye temperature": -115}, "vCPU_hours": 0.058, "longest_run": "Our DFT code, BLYP relaxation in a fixed cell for the elastic constants (2 atoms, 27×27×27 k-mesh, 1 step): 8 s on 16 vCPUs (Intel Xeon)"}, {"method": "PBE, from the elastic constants", "program": "our DFT code", "structure_from": "PBE", "calculation": "Christoffel's equation for sound", "values": {"Debye temperature": 247}, "minus_measured": {"Debye temperature": -44}, "vCPU_hours": 0.053, "longest_run": "Our DFT code, PBE relaxation in a fixed cell for the elastic constants (2 atoms, 27×27×27 k-mesh, 1 step): 8 s on 16 vCPUs (AMD EPYC)"}, {"method": "PBEsol, from the elastic constants", "program": "our DFT code", "structure_from": "PBEsol", "calculation": "Christoffel's equation for sound", "values": {"Debye temperature": 263}, "minus_measured": {"Debye temperature": -28}, "vCPU_hours": 0.071, "longest_run": "Our DFT code, PBEsol relaxation in a fixed cell for the elastic constants (2 atoms, 28×28×28 k-mesh, 1 step): 10 s on 16 vCPUs (Intel Xeon)"}, {"method": "revPBE, from the elastic constants", "program": "our DFT code", "structure_from": "revPBE", "calculation": "Christoffel's equation for sound", "values": {"Debye temperature": 242}, "minus_measured": {"Debye temperature": -49}, "vCPU_hours": 0.044, "longest_run": "Our DFT code, revPBE relaxation in a fixed cell for the elastic constants (2 atoms, 27×27×27 k-mesh, 1 step): 5 s on 16 vCPUs (AMD EPYC)"}, {"method": "RPBE, from the elastic constants", "program": "our DFT code", "structure_from": "RPBE", "calculation": "Christoffel's equation for sound", "values": {"Debye temperature": 240}, "minus_measured": {"Debye temperature": -51}, "vCPU_hours": 0.044, "longest_run": "Our DFT code, RPBE relaxation in a fixed cell for the elastic constants (2 atoms, 27×27×27 k-mesh, 1 step): 6 s on 16 vCPUs (AMD EPYC)"}], "GGAs with dispersion forces": [{"method": "BEEF-vdW, from the elastic constants", "program": "VASP 6.6.1", "structure_from": "BEEF-vdW", "calculation": "Christoffel's equation for sound", "values": {"Debye temperature": 262}, "minus_measured": {"Debye temperature": -29}}, {"method": "optB86b-vdW, from the elastic constants", "program": "VASP 6.6.1", "structure_from": "optB86b-vdW", "calculation": "Christoffel's equation for sound", "values": {"Debye temperature": 248}, "minus_measured": {"Debye temperature": -43}}, {"method": "optB88-vdW, from the elastic constants", "program": "VASP 6.6.1", "structure_from": "optB88-vdW", "calculation": "Christoffel's equation for sound", "values": {"Debye temperature": 229}, "minus_measured": {"Debye temperature": -62}}, {"method": "PBE+D3, from the elastic constants", "program": "our DFT code", "structure_from": "PBE+D3", "calculation": "Christoffel's equation for sound", "values": {"Debye temperature": 268}, "minus_measured": {"Debye temperature": -23}, "vCPU_hours": 0.062, "longest_run": "Our DFT code, PBE+D3 relaxation in a fixed cell for the elastic constants (2 atoms, 28×28×28 k-mesh, 1 step): 7 s on 16 vCPUs (AMD EPYC)"}, {"method": "rev-vdW-DF2, from the elastic constants", "program": "VASP 6.6.1", "structure_from": "rev-vdW-DF2", "calculation": "Christoffel's equation for sound", "values": {"Debye temperature": 244}, "minus_measured": {"Debye temperature": -47}}, {"method": "revPBE+D3, from the elastic constants", "program": "our DFT code", "structure_from": "revPBE+D3", "calculation": "Christoffel's equation for sound", "values": {"Debye temperature": 284}, "minus_measured": {"Debye temperature": -7}, "vCPU_hours": 0.044, "longest_run": "Our DFT code, revPBE+D3 relaxation in a fixed cell for the elastic constants (2 atoms, 28×28×28 k-mesh, 1 step): 5 s on 16 vCPUs (AMD EPYC)"}, {"method": "rVV10, from the elastic constants", "program": "VASP 6.6.1", "structure_from": "rVV10", "calculation": "Christoffel's equation for sound", "values": {"Debye temperature": 247}, "minus_measured": {"Debye temperature": -44}}, {"method": "vdW-DF-cx, from the elastic constants", "program": "VASP 6.6.1", "structure_from": "vdW-DF-cx", "calculation": "Christoffel's equation for sound", "values": {"Debye temperature": 255}, "minus_measured": {"Debye temperature": -36}}, {"method": "vdW-DF2, from the elastic constants", "program": "VASP 6.6.1", "structure_from": "vdW-DF2", "calculation": "Christoffel's equation for sound", "values": {"Debye temperature": 169}, "minus_measured": {"Debye temperature": -122}}, {"method": "vdW-DF3-opt2, from the elastic constants", "program": "VASP 6.6.1", "structure_from": "vdW-DF3-opt2", "calculation": "Christoffel's equation for sound", "values": {"Debye temperature": 244}, "minus_measured": {"Debye temperature": -47}}], "meta-GGAs": [{"method": "LAK, from the elastic constants", "program": "VASP 6.6.1", "structure_from": "LAK", "calculation": "Christoffel's equation for sound", "values": {"Debye temperature": 305}, "minus_measured": {"Debye temperature": 14}}, {"method": "MS2, from the elastic constants", "program": "VASP 6.6.1", "structure_from": "MS2", "calculation": "Christoffel's equation for sound", "values": {"Debye temperature": 271}, "minus_measured": {"Debye temperature": -20}}, {"method": "OFR2, from the elastic constants", "program": "VASP 6.6.1", "structure_from": "OFR2", "calculation": "Christoffel's equation for sound", "values": {"Debye temperature": 261}, "minus_measured": {"Debye temperature": -30}}, {"method": "revTPSS, from the elastic constants", "program": "VASP 6.6.1", "structure_from": "revTPSS", "calculation": "Christoffel's equation for sound", "values": {"Debye temperature": 281}, "minus_measured": {"Debye temperature": -10}}, {"method": "r²SCAN+D3, from the elastic constants", "program": "our DFT code", "structure_from": "r²SCAN+D3", "calculation": "Christoffel's equation for sound", "values": {"Debye temperature": 293}, "minus_measured": {"Debye temperature": 2}, "vCPU_hours": 0.084, "longest_run": "Our DFT code, r²SCAN+D3 relaxation in a fixed cell for the elastic constants (2 atoms, 28×28×28 k-mesh, 1 step): 10 s on 16 vCPUs (AMD EPYC)"}, {"method": "r²SCAN+D4, from the elastic constants", "program": "our DFT code", "structure_from": "r²SCAN+D4", "calculation": "Christoffel's equation for sound", "values": {"Debye temperature": 288}, "minus_measured": {"Debye temperature": -3}, "vCPU_hours": 0.11, "longest_run": "Our DFT code, r²SCAN+D4 relaxation in a fixed cell for the elastic constants (2 atoms, 28×28×28 k-mesh, 1 step): 21 s on 4 vCPUs (Intel Xeon)"}, {"method": "r²SCAN+rVV10, from the elastic constants", "program": "our DFT code", "structure_from": "r²SCAN+rVV10", "calculation": "Christoffel's equation for sound", "values": {"Debye temperature": 287}, "minus_measured": {"Debye temperature": -4}, "vCPU_hours": 0.39, "longest_run": "Our DFT code, r²SCAN+rVV10 relaxation in a fixed cell for the elastic constants (2 atoms, 28×28×28 k-mesh, 1 step): 45 s on 16 vCPUs (AMD EPYC)"}, {"method": "r²SCAN, from the elastic constants", "program": "our DFT code", "structure_from": "r²SCAN", "calculation": "Christoffel's equation for sound", "values": {"Debye temperature": 281}, "minus_measured": {"Debye temperature": -10}, "vCPU_hours": 0.11, "longest_run": "Our DFT code, r²SCAN relaxation in a fixed cell for the elastic constants (2 atoms, 28×28×28 k-mesh, 1 step): 14 s on 16 vCPUs (AMD EPYC)"}, {"method": "r²SCAN, from the elastic constants", "program": "VASP 6.6.1", "structure_from": "r²SCAN", "calculation": "Christoffel's equation for sound", "values": {"Debye temperature": 282}, "minus_measured": {"Debye temperature": -9}}, {"method": "SCAN, from the elastic constants", "program": "VASP 6.6.1", "structure_from": "SCAN", "calculation": "Christoffel's equation for sound", "values": {"Debye temperature": 268}, "minus_measured": {"Debye temperature": -23}}], "hybrid functionals": [{"method": "HSE06+D3, from the polycrystal's moduli", "program": "our DFT code", "structure_from": "HSE06+D3", "calculation": "small strains in HSE06", "notes": ["Our DFT code strained the relaxed crystal in HSE06+D3. Its stresses are corrected for a coarse k-mesh by runs of r²SCAN+rVV10."], "caution": "Some of these results are doubtful; see the notes after them.", "values": {"Debye temperature": 343}, "minus_measured": {"Debye temperature": 52}, "vCPU_hours": 2.4, "longest_run": "Our DFT code, HSE06+D3 single point for the elastic constants (2 atoms, 2,916 k-points): 3.0 min on 16 vCPUs (AMD EPYC)", "notes_on_the_results": {"notes": ["r²SCAN has next to no gap there, so that correction is rough.", "With 2,916 k-points on the coarse mesh in place of 2,048, the bulk and shear moduli are 137 and 50.7 GPa, and single strains' stiffnesses move by up to 14%."]}}, {"method": "HSEsol, from the polycrystal's moduli", "program": "our DFT code", "structure_from": "HSEsol", "calculation": "small strains in a hybrid", "notes": ["Our DFT code strained the relaxed crystal in HSEsol. Its stresses are corrected for a coarse k-mesh by runs of r²SCAN."], "caution": "Some of these results are doubtful; see the notes after them.", "values": {"Debye temperature": 322}, "minus_measured": {"Debye temperature": 31}, "vCPU_hours": 2.7, "longest_run": "Our DFT code, HSEsol single point for the elastic constants (2 atoms, 2,916 k-points): 3.0 min on 16 vCPUs (AMD EPYC)", "notes_on_the_results": {"notes": ["r²SCAN has next to no gap there, so that correction is rough.", "With 2,916 k-points on the coarse mesh in place of 2,048, the bulk and shear moduli are 128 and 44.7 GPa, and single strains' stiffnesses move by up to 20%."]}}, {"method": "r²SCANh, from the polycrystal's moduli", "program": "our DFT code", "structure_from": "r²SCANh", "calculation": "small strains in a hybrid", "notes": ["Our DFT code strained the relaxed crystal in r²SCANh. Its stresses are corrected for a coarse k-mesh by runs of r²SCAN.", "With unscreened exchange a metal's shear constants may be further off."], "caution": "Some of these results are doubtful; see the notes after them.", "values": {"Debye temperature": 321}, "minus_measured": {"Debye temperature": 30}, "vCPU_hours": 2.7, "longest_run": "Our DFT code, r²SCANh relaxation in a fixed cell for the elastic constants (2 atoms, 2,048 k-points, 1 step): 2.9 min on 16 vCPUs (AMD EPYC)", "notes_on_the_results": {"notes": ["r²SCAN has next to no gap there, so that correction is rough.", "With 2,916 k-points on the coarse mesh in place of 2,048, the bulk and shear moduli are 132 and 44.6 GPa, and single strains' stiffnesses move by up to 23%."]}}]}, "without_a_value": [{"methods": ["small strains in HSE06, on HSE06 in our DFT code"], "why": "It ran, and gave no value of this that we count. Its report says: There are no reliable elastic constants in HSE06. The stiffness against some strain depends too strongly on the k-mesh."}, {"methods": ["small strains in a hybrid, on PBE0 in our DFT code"], "why": "It ran, and gave no value of this that we count. Its report says: There are no reliable elastic constants in PBE0. The stiffness against some strain depends too strongly on the k-mesh."}, {"methods": ["small strains in a hybrid, on B3LYP in our DFT code"], "why": "It ran, and gave no value of this that we count. Its report says: There are no reliable elastic constants in B3LYP. The stiffness against some strain depends too strongly on the k-mesh."}, {"methods": ["small strains in a hybrid, on r²SCAN0 in our DFT code"], "why": "It ran, and gave no value of this that we count. Its report says: There are no reliable elastic constants in r²SCAN0. The stiffness against some strain depends too strongly on the k-mesh."}]}